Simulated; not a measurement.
{"formula": "CeSn3", "space_group": "Pm-3m", "property": "Sommerfeld coefficient", "units": {"Sommerfeld coefficient": "mJ/(mol K²)"}, "notes": ["A measured coefficient includes the enhancement of the electrons' mass by phonons and by spin fluctuations.", "The measured volume is a single paper's, mostly at room temperature, and other papers' can differ from it by 1 or 2%.", "A value from a ground state's bands leaves out spin–orbit coupling.", "The starting structure is a measured one from the Crystallography Open Database, with 4 atoms in the primitive cell.", "Each ground state has the lowest of a few collinear magnetic orders, which needn't be the real crystal's.", "A method without structure_from relaxed the crystal itself. Its time sums all of its runs on this crystal, with any search of magnetic orders. A method with structure_from starts from that ground state, whose runs its time leaves out, and so does one with relaxed_again_from, which then relaxes the crystal by its own method. Runs on elements and free atoms, which many crystals share, are mostly left out too. Machines differ, so like runs' times can differ severalfold. K-points are counted before symmetry."], "measured": [{"quantity": "Sommerfeld coefficient", "value": 53, "source": "quoted by Mizushima et al., Journal of the Physical Society of Japan, 1996"}], "calculated": {"the local density approximation": [{"method": "LDA's bands alone, averaged over about 0.1 eV", "program": "our DFT code", "values": {"Sommerfeld coefficient": 11.9}, "minus_measured": {"Sommerfeld coefficient": -41.1}, "volume_above_measured_percent": -6.8, "magnetic_order": "none", "vCPU_hours": 1.1, "longest_run": "Our DFT code, LDA relaxation (4 atoms, 2,000 k-points, spin-polarised, 4 steps): 3.3 min on 4 vCPUs (Intel Xeon)"}], "GGAs": [{"method": "AM05's bands alone, averaged over about 0.1 eV", "program": "VASP 6.6.1", "values": {"Sommerfeld coefficient": 12.7}, "minus_measured": {"Sommerfeld coefficient": -40.3}, "volume_above_measured_percent": -4.7, "magnetic_order": "none"}, {"method": "BLYP's bands alone, averaged over about 0.1 eV", "program": "our DFT code", "qualified_as": {"Sommerfeld coefficient": "in its own antiferromagnetic order"}, "values": {"Sommerfeld coefficient": 10.5}, "minus_measured": {"Sommerfeld coefficient": -42.5}, "volume_above_measured_percent": 10.7, "magnetic_order": "antiferromagnetic", "vCPU_hours": 1.9, "longest_run": "Our DFT code, BLYP single point (8 atoms, 1,024 k-points, spin-polarised): 94 s on 4 vCPUs (Intel Xeon)"}, {"method": "PBE's bands alone, averaged over about 0.1 eV", "program": "our DFT code", "qualified_as": {"Sommerfeld coefficient": "in its own antiferromagnetic order"}, "values": {"Sommerfeld coefficient": 10.8}, "minus_measured": {"Sommerfeld coefficient": -42.2}, "volume_above_measured_percent": 0.8, "magnetic_order": "antiferromagnetic", "vCPU_hours": 0.91, "longest_run": "Our DFT code, PBE single point with band energies (8 atoms, 1,024 k-points, bands at 45 k-points, spin-polarised): 2.2 min on 4 vCPUs (Intel Xeon)"}, {"method": "PBEsol's bands alone, averaged over about 0.1 eV", "program": "our DFT code", "qualified_as": {"Sommerfeld coefficient": "in its own antiferromagnetic order"}, "values": {"Sommerfeld coefficient": 11.1}, "minus_measured": {"Sommerfeld coefficient": -41.9}, "volume_above_measured_percent": -4.3, "magnetic_order": "antiferromagnetic, undecided", "vCPU_hours": 1.4, "longest_run": "Our DFT code, PBEsol relaxation (4 atoms, 2,000 k-points, spin-polarised, 4 steps): 3.6 min on 4 vCPUs (Intel Xeon)"}, {"method": "revPBE's bands alone, averaged over about 0.1 eV", "program": "our DFT code", "qualified_as": {"Sommerfeld coefficient": "in its own antiferromagnetic order"}, "values": {"Sommerfeld coefficient": 10.6}, "minus_measured": {"Sommerfeld coefficient": -42.4}, "volume_above_measured_percent": 2.9, "magnetic_order": "antiferromagnetic", "vCPU_hours": 1.5, "longest_run": "Our DFT code, revPBE single point with band energies (8 atoms, 1,024 k-points, bands at 45 k-points, spin-polarised): 2.5 min on 4 vCPUs (Intel Xeon)"}, {"method": "RPBE's bands alone, averaged over about 0.1 eV", "program": "our DFT code", "qualified_as": {"Sommerfeld coefficient": "in its own antiferromagnetic order"}, "values": {"Sommerfeld coefficient": 10.6}, "minus_measured": {"Sommerfeld coefficient": -42.4}, "volume_above_measured_percent": 3.7, "magnetic_order": "antiferromagnetic", "vCPU_hours": 1.5, "longest_run": "Our DFT code, RPBE single point with band energies (8 atoms, 1,024 k-points, bands at 45 k-points, spin-polarised): 2.6 min on 4 vCPUs (Intel Xeon)"}], "GGAs with dispersion forces": [{"method": "BEEF-vdW's bands alone, averaged over about 0.1 eV", "program": "VASP 6.6.1", "qualified_as": {"Sommerfeld coefficient": "in its own antiferromagnetic order"}, "values": {"Sommerfeld coefficient": 10.2}, "minus_measured": {"Sommerfeld coefficient": -42.8}, "volume_above_measured_percent": 4.2, "magnetic_order": "antiferromagnetic"}, {"method": "optB86b-vdW's bands alone, averaged over about 0.1 eV", "program": "VASP 6.6.1", "qualified_as": {"Sommerfeld coefficient": "in its own antiferromagnetic order"}, "values": {"Sommerfeld coefficient": 12.7}, "minus_measured": {"Sommerfeld coefficient": -40.3}, "volume_above_measured_percent": -1.3, "magnetic_order": "antiferromagnetic, undecided"}, {"method": "optB88-vdW's bands alone, averaged over about 0.1 eV", "program": "VASP 6.6.1", "qualified_as": {"Sommerfeld coefficient": "in its own antiferromagnetic order"}, "values": {"Sommerfeld coefficient": 11.9}, "minus_measured": {"Sommerfeld coefficient": -41.1}, "volume_above_measured_percent": 1.8, "magnetic_order": "antiferromagnetic"}, {"method": "PBE+D3's bands alone, averaged over about 0.1 eV", "program": "our DFT code", "qualified_as": {"Sommerfeld coefficient": "in its own antiferromagnetic order"}, "values": {"Sommerfeld coefficient": 10.6}, "minus_measured": {"Sommerfeld coefficient": -42.4}, "volume_above_measured_percent": -3.5, "magnetic_order": "antiferromagnetic", "vCPU_hours": 1.0, "longest_run": "Our DFT code, PBE+D3 relaxation (4 atoms, 2,000 k-points, spin-polarised, 4 steps): 4.3 min on 4 vCPUs (Intel Xeon)"}, {"method": "rev-vdW-DF2's bands alone, averaged over about 0.1 eV", "program": "VASP 6.6.1", "qualified_as": {"Sommerfeld coefficient": "in its own antiferromagnetic order"}, "values": {"Sommerfeld coefficient": 12.7}, "minus_measured": {"Sommerfeld coefficient": -40.3}, "volume_above_measured_percent": -0.7, "magnetic_order": "antiferromagnetic, undecided"}, {"method": "revPBE+D3's bands alone, averaged over about 0.1 eV", "program": "our DFT code", "qualified_as": {"Sommerfeld coefficient": "in its own antiferromagnetic order"}, "values": {"Sommerfeld coefficient": 10.4}, "minus_measured": {"Sommerfeld coefficient": -42.6}, "volume_above_measured_percent": -5.2, "magnetic_order": "antiferromagnetic", "vCPU_hours": 1.1, "longest_run": "Our DFT code, revPBE+D3 relaxation (4 atoms, 2,000 k-points, spin-polarised, 4 steps): 4.0 min on 4 vCPUs (Intel Xeon)"}, {"method": "rVV10's bands alone, averaged over about 0.1 eV", "program": "VASP 6.6.1", "qualified_as": {"Sommerfeld coefficient": "in its own antiferromagnetic order"}, "values": {"Sommerfeld coefficient": 12.5}, "minus_measured": {"Sommerfeld coefficient": -40.5}, "volume_above_measured_percent": 4.4, "magnetic_order": "antiferromagnetic"}, {"method": "vdW-DF-cx's bands alone, averaged over about 0.1 eV", "program": "VASP 6.6.1", "qualified_as": {"Sommerfeld coefficient": "in its own ferromagnetic order"}, "values": {"Sommerfeld coefficient": 11.9}, "minus_measured": {"Sommerfeld coefficient": -41.1}, "volume_above_measured_percent": -3.5, "magnetic_order": "ferromagnetic, undecided"}, {"method": "vdW-DF2's bands alone, averaged over about 0.1 eV", "program": "VASP 6.6.1", "qualified_as": {"Sommerfeld coefficient": "in its own antiferromagnetic order"}, "values": {"Sommerfeld coefficient": 9.6}, "minus_measured": {"Sommerfeld coefficient": -43.4}, "volume_above_measured_percent": 16.0, "magnetic_order": "antiferromagnetic"}, {"method": "vdW-DF3-opt2's bands alone, averaged over about 0.1 eV", "program": "VASP 6.6.1", "qualified_as": {"Sommerfeld coefficient": "in its own antiferromagnetic order"}, "values": {"Sommerfeld coefficient": 12.7}, "minus_measured": {"Sommerfeld coefficient": -40.3}, "volume_above_measured_percent": -1.2, "magnetic_order": "antiferromagnetic, undecided"}], "meta-GGAs": [{"method": "LAK's bands alone, averaged over about 0.1 eV", "program": "VASP 6.6.1", "qualified_as": {"Sommerfeld coefficient": "in its own antiferromagnetic order"}, "values": {"Sommerfeld coefficient": 9.52}, "minus_measured": {"Sommerfeld coefficient": -43.48}, "volume_above_measured_percent": 8.0, "magnetic_order": "antiferromagnetic, undecided"}, {"method": "MS2's bands alone, averaged over about 0.1 eV", "program": "VASP 6.6.1", "qualified_as": {"Sommerfeld coefficient": "in its own antiferromagnetic order"}, "values": {"Sommerfeld coefficient": 7.21}, "minus_measured": {"Sommerfeld coefficient": -45.79}, "volume_above_measured_percent": -3.1, "magnetic_order": "antiferromagnetic"}, {"method": "r²SCAN's bands alone, averaged over about 0.1 eV", "program": "our DFT code", "qualified_as": {"Sommerfeld coefficient": "in its own ferromagnetic order"}, "values": {"Sommerfeld coefficient": 7.18}, "minus_measured": {"Sommerfeld coefficient": -45.82}, "volume_above_measured_percent": 1.7, "magnetic_order": "ferromagnetic, undecided", "vCPU_hours": 2.2, "longest_run": "Our DFT code, r²SCAN single point (4 atoms, 2,016 k-points, spin-polarised): 1.8 min on 4 vCPUs (AMD EPYC)"}, {"method": "r²SCAN's bands alone, averaged over about 0.1 eV", "program": "VASP 6.6.1", "qualified_as": {"Sommerfeld coefficient": "in its own antiferromagnetic order"}, "values": {"Sommerfeld coefficient": 7.04}, "minus_measured": {"Sommerfeld coefficient": -45.96}, "volume_above_measured_percent": 0.8, "magnetic_order": "antiferromagnetic"}, {"method": "r²SCAN+D3's bands alone, averaged over about 0.1 eV", "program": "our DFT code", "qualified_as": {"Sommerfeld coefficient": "in its own antiferromagnetic order"}, "values": {"Sommerfeld coefficient": 6.11}, "minus_measured": {"Sommerfeld coefficient": -46.89}, "volume_above_measured_percent": -1.4, "magnetic_order": "antiferromagnetic", "vCPU_hours": 0.75, "longest_run": "Our DFT code, r²SCAN+D3 single point (8 atoms, 250 k-points, spin-polarised, light settings): 2.6 min on 4 vCPUs (Intel Xeon)"}, {"method": "r²SCAN+D4's bands alone, averaged over about 0.1 eV", "program": "our DFT code", "qualified_as": {"Sommerfeld coefficient": "in its own antiferromagnetic order"}, "values": {"Sommerfeld coefficient": 6.17}, "minus_measured": {"Sommerfeld coefficient": -46.83}, "volume_above_measured_percent": -0.6, "magnetic_order": "antiferromagnetic", "vCPU_hours": 0.81, "longest_run": "Our DFT code, r²SCAN+D4 single point (8 atoms, 250 k-points, spin-polarised, light settings): 3.0 min on 4 vCPUs (Intel Xeon)"}, {"method": "r²SCAN+rVV10's bands alone, averaged over about 0.1 eV", "program": "our DFT code", "qualified_as": {"Sommerfeld coefficient": "in its own antiferromagnetic order"}, "values": {"Sommerfeld coefficient": 6.17}, "minus_measured": {"Sommerfeld coefficient": -46.83}, "volume_above_measured_percent": -1.1, "magnetic_order": "antiferromagnetic", "vCPU_hours": 0.94, "longest_run": "Our DFT code, r²SCAN+rVV10 relaxation (4 atoms, 500 k-points, spin-polarised, 5 steps): 2.0 min on 4 vCPUs (Intel Xeon)"}]}, "without_a_value": [{"methods": ["SCAN in VASP", "OFR2 in VASP"], "why": "It gave no result. The electrons did not reach self-consistency."}, {"methods": ["revTPSS in VASP"], "why": "Our set-up doesn't run it."}]}